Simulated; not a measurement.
{"formula": "Ti5Si3", "space_group": "P6_3/mcm", "property": "stiffness", "units": {"bulk modulus": "GPa", "isotropic shear modulus": "GPa", "isotropic Young's modulus": "GPa", "elastic constant C₁₁": "GPa", "elastic constant C₁₂": "GPa", "elastic constant C₁₃": "GPa", "elastic constant C₃₃": "GPa", "elastic constant C₄₄": "GPa", "elastic constant C₆₆": "GPa", "hardness": "GPa"}, "notes": ["Crystals usually soften as they warm, so a modulus that is measured at room temperature tends to lie below the true one at 0 K.", "A hardness depends on the load, and on the sample's defects and grain size.", "The starting structure is a measured one from the Crystallography Open Database, with 16 atoms in the primitive cell.", "A method without structure_from relaxed the crystal itself. Its time sums all of its runs on this crystal, with any search of magnetic orders. A method with structure_from starts from that ground state, whose runs its time leaves out, and so does one with relaxed_again_from, which then relaxes the crystal by its own method. Runs on elements and free atoms, which many crystals share, are mostly left out too. Machines differ, so like runs' times can differ severalfold. K-points are counted before symmetry."], "notes_on_several_methods": [{"methods": ["B3LYP", "HSE06", "HSE06+D3", "HSEsol", "PBE0", "r²SCANh"], "note": "Those differ slightly, which adds to the error of any difference between the runs, and can by itself fail a check."}], "caution": "Some of these results are doubtful; see the notes after them.", "measured": [{"quantity": "bulk modulus", "value": 140, "conditions": "at room temperature, from the elastic constants, on a single crystal", "source": "Kishida et al., Acta Materialia, 2010"}, {"quantity": "isotropic shear modulus", "value": 96, "conditions": "at room temperature, from the elastic constants, on a single crystal", "source": "Kishida et al., Acta Materialia, 2010"}, {"quantity": "isotropic Young's modulus", "value": 234, "conditions": "at room temperature, from the elastic constants, on a single crystal", "source": "Kishida et al., Acta Materialia, 2010"}, {"quantity": "elastic constant C₁₁", "value": 285, "source": "quoted by Papadimitriou et al., Science and Technology of Advanced Materials, 2017"}, {"quantity": "elastic constant C₁₂", "value": 106, "conditions": "at room temperature, by rectangular parallelepiped resonance, on a single crystal", "source": "Kishida et al., Acta Materialia, 2010"}, {"quantity": "elastic constant C₁₃", "value": 53.4, "conditions": "at room temperature, by rectangular parallelepiped resonance, on a single crystal", "source": "Kishida et al., Acta Materialia, 2010"}, {"quantity": "elastic constant C₃₃", "value": 268, "source": "quoted by Papadimitriou et al., Science and Technology of Advanced Materials, 2017"}, {"quantity": "elastic constant C₄₄", "value": 93, "source": "quoted by Papadimitriou et al., Science and Technology of Advanced Materials, 2017"}, {"quantity": "elastic constant C₆₆", "value": 89.3, "conditions": "at room temperature, by rectangular parallelepiped resonance, on a single crystal", "source": "Kishida et al., Acta Materialia, 2010"}, {"quantity": "hardness", "value": 11.3, "conditions": "a Vickers hardness", "source": "quoted by Tsakiropoulos, Materials, 2018"}], "calculated": {"the local density approximation": [{"method": "LDA", "program": "our DFT code", "structure_from": "LDA", "calculation": "small strains", "values": {"bulk modulus": 157, "isotropic shear modulus": 102, "isotropic Young's modulus": 252, "elastic constant C₁₁": 310, "elastic constant C₁₂": 127, "elastic constant C₁₃": 63.8, "elastic constant C₃₃": 293, "elastic constant C₄₄": 102, "elastic constant C₆₆": 91.5}, "minus_measured": {"bulk modulus": 17, "isotropic shear modulus": 6, "isotropic Young's modulus": 18, "elastic constant C₁₁": 25, "elastic constant C₁₂": 21, "elastic constant C₁₃": 10.4, "elastic constant C₃₃": 25, "elastic constant C₄₄": 9, "elastic constant C₆₆": 2.2}, "vCPU_hours": 1.0, "longest_run": "Our DFT code, LDA relaxation in a fixed cell for the elastic constants (16 atoms, 1,134 k-points, 5 steps): 1.8 min on 16 vCPUs (AMD EPYC)"}], "GGAs": [{"method": "AM05", "program": "VASP 6.6.1", "structure_from": "AM05", "calculation": "small strains", "values": {"bulk modulus": 151, "isotropic shear modulus": 102, "isotropic Young's modulus": 249, "elastic constant C₁₁": 303, "elastic constant C₁₂": 120, "elastic constant C₁₃": 58.0, "elastic constant C₃₃": 289, "elastic constant C₄₄": 101, "elastic constant C₆₆": 91.5}, "minus_measured": {"bulk modulus": 11, "isotropic shear modulus": 6, "isotropic Young's modulus": 15, "elastic constant C₁₁": 18, "elastic constant C₁₂": 14, "elastic constant C₁₃": 4.6, "elastic constant C₃₃": 21, "elastic constant C₄₄": 8, "elastic constant C₆₆": 2.2}}, {"method": "BLYP", "program": "our DFT code", "structure_from": "BLYP", "calculation": "small strains", "values": {"bulk modulus": 124, "isotropic shear modulus": 79.7, "isotropic Young's modulus": 197, "elastic constant C₁₁": 244, "elastic constant C₁₂": 99.0, "elastic constant C₁₃": 50.1, "elastic constant C₃₃": 233, "elastic constant C₄₄": 77.4, "elastic constant C₆₆": 72.7}, "minus_measured": {"bulk modulus": -16, "isotropic shear modulus": -16.3, "isotropic Young's modulus": -37, "elastic constant C₁₁": -41, "elastic constant C₁₂": -7.0, "elastic constant C₁₃": -3.3, "elastic constant C₃₃": -35, "elastic constant C₄₄": -15.6, "elastic constant C₆₆": -16.6}, "vCPU_hours": 1.0, "longest_run": "Our DFT code, BLYP relaxation in a fixed cell for the elastic constants (16 atoms, 1,053 k-points, 5 steps): 80 s on 16 vCPUs (AMD EPYC)"}, {"method": "PBE", "program": "our DFT code", "structure_from": "PBE", "calculation": "small strains", "values": {"bulk modulus": 140, "isotropic shear modulus": 94.0, "isotropic Young's modulus": 230, "elastic constant C₁₁": 280, "elastic constant C₁₂": 111, "elastic constant C₁₃": 53.7, "elastic constant C₃₃": 268, "elastic constant C₄₄": 92.8, "elastic constant C₆₆": 84.8}, "minus_measured": {"bulk modulus": 0, "isotropic shear modulus": -2.0, "isotropic Young's modulus": -4, "elastic constant C₁₁": -5, "elastic constant C₁₂": 5, "elastic constant C₁₃": 0.3, "elastic constant C₃₃": 0, "elastic constant C₄₄": -0.2, "elastic constant C₆₆": -4.5}, "vCPU_hours": 0.89, "longest_run": "Our DFT code, PBE relaxation in a fixed cell for the elastic constants (16 atoms, 1,053 k-points, 5 steps): 79 s on 16 vCPUs (AMD EPYC)"}, {"method": "PBEsol", "program": "our DFT code", "structure_from": "PBEsol", "calculation": "small strains", "values": {"bulk modulus": 150, "isotropic shear modulus": 99.8, "isotropic Young's modulus": 245, "elastic constant C₁₁": 298, "elastic constant C₁₂": 119, "elastic constant C₁₃": 58.5, "elastic constant C₃₃": 284, "elastic constant C₄₄": 99.3, "elastic constant C₆₆": 89.5}, "minus_measured": {"bulk modulus": 10, "isotropic shear modulus": 3.8, "isotropic Young's modulus": 11, "elastic constant C₁₁": 13, "elastic constant C₁₂": 13, "elastic constant C₁₃": 5.1, "elastic constant C₃₃": 16, "elastic constant C₄₄": 6.3, "elastic constant C₆₆": 0.2}, "vCPU_hours": 0.88, "longest_run": "Our DFT code, PBEsol relaxation in a fixed cell for the elastic constants (16 atoms, 1,134 k-points, 5 steps): 82 s on 16 vCPUs (AMD EPYC)"}, {"method": "revPBE", "program": "our DFT code", "structure_from": "revPBE", "calculation": "small strains", "values": {"bulk modulus": 134, "isotropic shear modulus": 91.7, "isotropic Young's modulus": 224, "elastic constant C₁₁": 272, "elastic constant C₁₂": 106, "elastic constant C₁₃": 50.6, "elastic constant C₃₃": 259, "elastic constant C₄₄": 90.3, "elastic constant C₆₆": 82.9}, "minus_measured": {"bulk modulus": -6, "isotropic shear modulus": -4.3, "isotropic Young's modulus": -10, "elastic constant C₁₁": -13, "elastic constant C₁₂": 0, "elastic constant C₁₃": -2.8, "elastic constant C₃₃": -9, "elastic constant C₄₄": -2.7, "elastic constant C₆₆": -6.4}, "vCPU_hours": 0.8, "longest_run": "Our DFT code, revPBE relaxation in a fixed cell for the elastic constants (16 atoms, 1,053 k-points, 5 steps): 92 s on 16 vCPUs (AMD EPYC)"}, {"method": "RPBE", "program": "our DFT code", "structure_from": "RPBE", "calculation": "small strains", "values": {"bulk modulus": 133, "isotropic shear modulus": 90.8, "isotropic Young's modulus": 222, "elastic constant C₁₁": 268, "elastic constant C₁₂": 104, "elastic constant C₁₃": 49.6, "elastic constant C₃₃": 256, "elastic constant C₄₄": 89.4, "elastic constant C₆₆": 82.2}, "minus_measured": {"bulk modulus": -7, "isotropic shear modulus": -5.2, "isotropic Young's modulus": -12, "elastic constant C₁₁": -17, "elastic constant C₁₂": -2, "elastic constant C₁₃": -3.8, "elastic constant C₃₃": -12, "elastic constant C₄₄": -3.6, "elastic constant C₆₆": -7.1}, "vCPU_hours": 0.96, "longest_run": "Our DFT code, RPBE relaxation in a fixed cell for the elastic constants (16 atoms, 1,053 k-points, 5 steps): 78 s on 16 vCPUs (AMD EPYC)"}], "GGAs with dispersion forces": [{"method": "BEEF-vdW", "program": "VASP 6.6.1", "structure_from": "BEEF-vdW", "calculation": "small strains", "values": {"bulk modulus": 143, "isotropic shear modulus": 96.4, "isotropic Young's modulus": 236, "elastic constant C₁₁": 287, "elastic constant C₁₂": 112, "elastic constant C₁₃": 54.0, "elastic constant C₃₃": 275, "elastic constant C₄₄": 94.6, "elastic constant C₆₆": 87.2}, "minus_measured": {"bulk modulus": 3, "isotropic shear modulus": 0.4, "isotropic Young's modulus": 2, "elastic constant C₁₁": 2, "elastic constant C₁₂": 6, "elastic constant C₁₃": 0.6, "elastic constant C₃₃": 7, "elastic constant C₄₄": 1.6, "elastic constant C₆₆": -2.1}}, {"method": "optB86b-vdW", "program": "VASP 6.6.1", "structure_from": "optB86b-vdW", "calculation": "small strains", "values": {"bulk modulus": 144, "isotropic shear modulus": 94.8, "isotropic Young's modulus": 233, "elastic constant C₁₁": 286, "elastic constant C₁₂": 116, "elastic constant C₁₃": 56.4, "elastic constant C₃₃": 275, "elastic constant C₄₄": 93.4, "elastic constant C₆₆": 85.3}, "minus_measured": {"bulk modulus": 4, "isotropic shear modulus": -1.2, "isotropic Young's modulus": -1, "elastic constant C₁₁": 1, "elastic constant C₁₂": 10, "elastic constant C₁₃": 3.0, "elastic constant C₃₃": 7, "elastic constant C₄₄": 0.4, "elastic constant C₆₆": -4.0}}, {"method": "optB88-vdW", "program": "VASP 6.6.1", "structure_from": "optB88-vdW", "calculation": "small strains", "values": {"bulk modulus": 139, "isotropic shear modulus": 89.5, "isotropic Young's modulus": 221, "elastic constant C₁₁": 274, "elastic constant C₁₂": 112, "elastic constant C₁₃": 55.3, "elastic constant C₃₃": 263, "elastic constant C₄₄": 87.5, "elastic constant C₆₆": 80.9}, "minus_measured": {"bulk modulus": -1, "isotropic shear modulus": -6.5, "isotropic Young's modulus": -13, "elastic constant C₁₁": -11, "elastic constant C₁₂": 6, "elastic constant C₁₃": 1.9, "elastic constant C₃₃": -5, "elastic constant C₄₄": -5.5, "elastic constant C₆₆": -8.4}}, {"method": "PBE+D3", "program": "our DFT code", "structure_from": "PBE+D3", "calculation": "small strains", "values": {"bulk modulus": 153, "isotropic shear modulus": 104, "isotropic Young's modulus": 254, "elastic constant C₁₁": 308, "elastic constant C₁₂": 122, "elastic constant C₁₃": 58.0, "elastic constant C₃₃": 294, "elastic constant C₄₄": 103, "elastic constant C₆₆": 93.2}, "minus_measured": {"bulk modulus": 13, "isotropic shear modulus": 8, "isotropic Young's modulus": 20, "elastic constant C₁₁": 23, "elastic constant C₁₂": 16, "elastic constant C₁₃": 4.6, "elastic constant C₃₃": 26, "elastic constant C₄₄": 10, "elastic constant C₆₆": 3.9}, "vCPU_hours": 2.1, "longest_run": "Our DFT code, PBE+D3 relaxation in a fixed cell for the elastic constants (16 atoms, 1,134 k-points, 5 steps): 4.1 min on 16 vCPUs (Intel Xeon)"}, {"method": "rev-vdW-DF2", "program": "VASP 6.6.1", "structure_from": "rev-vdW-DF2", "calculation": "small strains", "values": {"bulk modulus": 143, "isotropic shear modulus": 94.2, "isotropic Young's modulus": 232, "elastic constant C₁₁": 285, "elastic constant C₁₂": 115, "elastic constant C₁₃": 56.1, "elastic constant C₃₃": 273, "elastic constant C₄₄": 92.8, "elastic constant C₆₆": 84.7}, "minus_measured": {"bulk modulus": 3, "isotropic shear modulus": -1.8, "isotropic Young's modulus": -2, "elastic constant C₁₁": 0, "elastic constant C₁₂": 9, "elastic constant C₁₃": 2.7, "elastic constant C₃₃": 5, "elastic constant C₄₄": -0.2, "elastic constant C₆₆": -4.6}}, {"method": "revPBE+D3", "program": "our DFT code", "structure_from": "revPBE+D3", "calculation": "small strains", "values": {"bulk modulus": 160, "isotropic shear modulus": 111, "isotropic Young's modulus": 270, "elastic constant C₁₁": 325, "elastic constant C₁₂": 126, "elastic constant C₁₃": 58.6, "elastic constant C₃₃": 310, "elastic constant C₄₄": 111, "elastic constant C₆₆": 99.4}, "minus_measured": {"bulk modulus": 20, "isotropic shear modulus": 15, "isotropic Young's modulus": 36, "elastic constant C₁₁": 40, "elastic constant C₁₂": 20, "elastic constant C₁₃": 5.2, "elastic constant C₃₃": 42, "elastic constant C₄₄": 18, "elastic constant C₆₆": 10.1}, "vCPU_hours": 1.4, "longest_run": "Our DFT code, revPBE+D3 relaxation in a fixed cell for the elastic constants (16 atoms, 1,400 k-points, 5 steps): 2.5 min on 16 vCPUs (Intel Xeon)"}, {"method": "rVV10", "program": "VASP 6.6.1", "structure_from": "rVV10", "calculation": "small strains", "values": {"bulk modulus": 140, "isotropic shear modulus": 92.8, "isotropic Young's modulus": 228, "elastic constant C₁₁": 280, "elastic constant C₁₂": 112, "elastic constant C₁₃": 53.1, "elastic constant C₃₃": 269, "elastic constant C₄₄": 90.7, "elastic constant C₆₆": 83.7}, "minus_measured": {"bulk modulus": 0, "isotropic shear modulus": -3.2, "isotropic Young's modulus": -6, "elastic constant C₁₁": -5, "elastic constant C₁₂": 6, "elastic constant C₁₃": -0.3, "elastic constant C₃₃": 1, "elastic constant C₄₄": -2.3, "elastic constant C₆₆": -5.6}}, {"method": "vdW-DF-cx", "program": "VASP 6.6.1", "structure_from": "vdW-DF-cx", "calculation": "small strains", "values": {"bulk modulus": 147, "isotropic shear modulus": 97.4, "isotropic Young's modulus": 239, "elastic constant C₁₁": 293, "elastic constant C₁₂": 118, "elastic constant C₁₃": 56.8, "elastic constant C₃₃": 282, "elastic constant C₄₄": 96.0, "elastic constant C₆₆": 87.6}, "minus_measured": {"bulk modulus": 7, "isotropic shear modulus": 1.4, "isotropic Young's modulus": 5, "elastic constant C₁₁": 8, "elastic constant C₁₂": 12, "elastic constant C₁₃": 3.4, "elastic constant C₃₃": 14, "elastic constant C₄₄": 3.0, "elastic constant C₆₆": -1.7}}, {"method": "vdW-DF2", "program": "VASP 6.6.1", "structure_from": "vdW-DF2", "calculation": "small strains", "values": {"bulk modulus": 123, "isotropic shear modulus": 79.7, "isotropic Young's modulus": 197, "elastic constant C₁₁": 244, "elastic constant C₁₂": 99.3, "elastic constant C₁₃": 46.5, "elastic constant C₃₃": 236, "elastic constant C₄₄": 76.4, "elastic constant C₆₆": 72.6}, "minus_measured": {"bulk modulus": -17, "isotropic shear modulus": -16.3, "isotropic Young's modulus": -37, "elastic constant C₁₁": -41, "elastic constant C₁₂": -6.7, "elastic constant C₁₃": -6.9, "elastic constant C₃₃": -32, "elastic constant C₄₄": -16.6, "elastic constant C₆₆": -16.7}}, {"method": "vdW-DF3-opt2", "program": "VASP 6.6.1", "structure_from": "vdW-DF3-opt2", "calculation": "small strains", "values": {"bulk modulus": 145, "isotropic shear modulus": 95.0, "isotropic Young's modulus": 234, "elastic constant C₁₁": 287, "elastic constant C₁₂": 116, "elastic constant C₁₃": 56.9, "elastic constant C₃₃": 275, "elastic constant C₄₄": 93.6, "elastic constant C₆₆": 85.5}, "minus_measured": {"bulk modulus": 5, "isotropic shear modulus": -1.0, "isotropic Young's modulus": 0, "elastic constant C₁₁": 2, "elastic constant C₁₂": 10, "elastic constant C₁₃": 3.5, "elastic constant C₃₃": 7, "elastic constant C₄₄": 0.6, "elastic constant C₆₆": -3.8}}], "meta-GGAs": [{"method": "LAK", "program": "VASP 6.6.1", "structure_from": "LAK", "calculation": "small strains", "values": {"bulk modulus": 150, "isotropic shear modulus": 106, "isotropic Young's modulus": 258, "elastic constant C₁₁": 307, "elastic constant C₁₂": 115, "elastic constant C₁₃": 54.2, "elastic constant C₃₃": 294, "elastic constant C₄₄": 105, "elastic constant C₆₆": 96.3}, "minus_measured": {"bulk modulus": 10, "isotropic shear modulus": 10, "isotropic Young's modulus": 24, "elastic constant C₁₁": 22, "elastic constant C₁₂": 9, "elastic constant C₁₃": 0.8, "elastic constant C₃₃": 26, "elastic constant C₄₄": 12, "elastic constant C₆₆": 7.0}}, {"method": "MS2", "program": "VASP 6.6.1", "structure_from": "MS2", "calculation": "small strains", "values": {"bulk modulus": 151, "isotropic shear modulus": 104, "isotropic Young's modulus": 255, "elastic constant C₁₁": 306, "elastic constant C₁₂": 116, "elastic constant C₁₃": 54.6, "elastic constant C₃₃": 298, "elastic constant C₄₄": 102, "elastic constant C₆₆": 94.8}, "minus_measured": {"bulk modulus": 11, "isotropic shear modulus": 8, "isotropic Young's modulus": 21, "elastic constant C₁₁": 21, "elastic constant C₁₂": 10, "elastic constant C₁₃": 1.2, "elastic constant C₃₃": 30, "elastic constant C₄₄": 9, "elastic constant C₆₆": 5.5}}, {"method": "OFR2", "program": "VASP 6.6.1", "structure_from": "OFR2", "calculation": "small strains", "values": {"bulk modulus": 149, "isotropic shear modulus": 100, "isotropic Young's modulus": 246, "elastic constant C₁₁": 300, "elastic constant C₁₂": 119, "elastic constant C₁₃": 56.2, "elastic constant C₃₃": 287, "elastic constant C₄₄": 98.7, "elastic constant C₆₆": 90.5}, "minus_measured": {"bulk modulus": 9, "isotropic shear modulus": 4, "isotropic Young's modulus": 12, "elastic constant C₁₁": 15, "elastic constant C₁₂": 13, "elastic constant C₁₃": 2.8, "elastic constant C₃₃": 19, "elastic constant C₄₄": 5.7, "elastic constant C₆₆": 1.2}}, {"method": "revTPSS", "program": "VASP 6.6.1", "structure_from": "revTPSS", "calculation": "small strains", "values": {"bulk modulus": 151, "isotropic shear modulus": 104, "isotropic Young's modulus": 253, "elastic constant C₁₁": 306, "elastic constant C₁₂": 119, "elastic constant C₁₃": 55.9, "elastic constant C₃₃": 294, "elastic constant C₄₄": 102, "elastic constant C₆₆": 93.4}, "minus_measured": {"bulk modulus": 11, "isotropic shear modulus": 8, "isotropic Young's modulus": 19, "elastic constant C₁₁": 21, "elastic constant C₁₂": 13, "elastic constant C₁₃": 2.5, "elastic constant C₃₃": 26, "elastic constant C₄₄": 9, "elastic constant C₆₆": 4.1}}, {"method": "r²SCAN", "program": "our DFT code", "structure_from": "r²SCAN", "calculation": "small strains", "values": {"bulk modulus": 148, "isotropic shear modulus": 103, "isotropic Young's modulus": 250, "elastic constant C₁₁": 301, "elastic constant C₁₂": 116, "elastic constant C₁₃": 54.6, "elastic constant C₃₃": 284, "elastic constant C₄₄": 102, "elastic constant C₆₆": 92.4}, "minus_measured": {"bulk modulus": 8, "isotropic shear modulus": 7, "isotropic Young's modulus": 16, "elastic constant C₁₁": 16, "elastic constant C₁₂": 10, "elastic constant C₁₃": 1.2, "elastic constant C₃₃": 16, "elastic constant C₄₄": 9, "elastic constant C₆₆": 3.1}, "vCPU_hours": 0.18, "H100_GPU_hours": 0.024, "longest_run": "Our DFT code, r²SCAN relaxation in a fixed cell for the elastic constants (16 atoms, 1,053 k-points, 4 steps): 40 s on 16 vCPUs (AMD EPYC)"}, {"method": "r²SCAN", "program": "VASP 6.6.1", "structure_from": "r²SCAN", "calculation": "small strains", "values": {"bulk modulus": 147, "isotropic shear modulus": 102, "isotropic Young's modulus": 249, "elastic constant C₁₁": 300, "elastic constant C₁₂": 116, "elastic constant C₁₃": 54.6, "elastic constant C₃₃": 284, "elastic constant C₄₄": 102, "elastic constant C₆₆": 91.8}, "minus_measured": {"bulk modulus": 7, "isotropic shear modulus": 6, "isotropic Young's modulus": 15, "elastic constant C₁₁": 15, "elastic constant C₁₂": 10, "elastic constant C₁₃": 1.2, "elastic constant C₃₃": 16, "elastic constant C₄₄": 9, "elastic constant C₆₆": 2.5}}, {"method": "r²SCAN+D3", "program": "our DFT code", "structure_from": "r²SCAN+D3", "calculation": "small strains", "values": {"bulk modulus": 154, "isotropic shear modulus": 107, "isotropic Young's modulus": 262, "elastic constant C₁₁": 314, "elastic constant C₁₂": 122, "elastic constant C₁₃": 56.7, "elastic constant C₃₃": 298, "elastic constant C₄₄": 107, "elastic constant C₆₆": 96.5}, "minus_measured": {"bulk modulus": 14, "isotropic shear modulus": 11, "isotropic Young's modulus": 28, "elastic constant C₁₁": 29, "elastic constant C₁₂": 16, "elastic constant C₁₃": 3.3, "elastic constant C₃₃": 30, "elastic constant C₄₄": 14, "elastic constant C₆₆": 7.2}, "vCPU_hours": 1.5, "longest_run": "Our DFT code, r²SCAN+D3 relaxation in a fixed cell for the elastic constants (16 atoms, 1,134 k-points, 5 steps): 2.0 min on 16 vCPUs (AMD EPYC)"}, {"method": "r²SCAN+D4", "program": "our DFT code", "structure_from": "r²SCAN+D4", "calculation": "small strains", "values": {"bulk modulus": 150, "isotropic shear modulus": 104, "isotropic Young's modulus": 254, "elastic constant C₁₁": 306, "elastic constant C₁₂": 118, "elastic constant C₁₃": 55.5, "elastic constant C₃₃": 290, "elastic constant C₄₄": 104, "elastic constant C₆₆": 93.9}, "minus_measured": {"bulk modulus": 10, "isotropic shear modulus": 8, "isotropic Young's modulus": 20, "elastic constant C₁₁": 21, "elastic constant C₁₂": 12, "elastic constant C₁₃": 2.1, "elastic constant C₃₃": 22, "elastic constant C₄₄": 11, "elastic constant C₆₆": 4.6}, "vCPU_hours": 1.3, "longest_run": "Our DFT code, r²SCAN+D4 relaxation in a fixed cell for the elastic constants (16 atoms, 1,053 k-points, 5 steps): 1.7 min on 16 vCPUs (AMD EPYC)"}, {"method": "r²SCAN+rVV10", "program": "our DFT code", "structure_from": "r²SCAN+rVV10", "calculation": "small strains", "values": {"bulk modulus": 151, "isotropic shear modulus": 104, "isotropic Young's modulus": 254, "elastic constant C₁₁": 306, "elastic constant C₁₂": 119, "elastic constant C₁₃": 55.7, "elastic constant C₃₃": 290, "elastic constant C₄₄": 104, "elastic constant C₆₆": 93.6}, "minus_measured": {"bulk modulus": 11, "isotropic shear modulus": 8, "isotropic Young's modulus": 20, "elastic constant C₁₁": 21, "elastic constant C₁₂": 13, "elastic constant C₁₃": 2.3, "elastic constant C₃₃": 22, "elastic constant C₄₄": 11, "elastic constant C₆₆": 4.3}, "vCPU_hours": 1.6, "longest_run": "Our DFT code, r²SCAN+rVV10 relaxation in a fixed cell for the elastic constants (16 atoms, 1,053 k-points, 5 steps): 2.4 min on 16 vCPUs (AMD EPYC)"}, {"method": "SCAN", "program": "VASP 6.6.1", "structure_from": "SCAN", "calculation": "small strains", "values": {"bulk modulus": 149, "isotropic shear modulus": 99.9, "isotropic Young's modulus": 245, "elastic constant C₁₁": 299, "elastic constant C₁₂": 118, "elastic constant C₁₃": 56.7, "elastic constant C₃₃": 285, "elastic constant C₄₄": 98.2, "elastic constant C₆₆": 90.3}, "minus_measured": {"bulk modulus": 9, "isotropic shear modulus": 3.9, "isotropic Young's modulus": 11, "elastic constant C₁₁": 14, "elastic constant C₁₂": 12, "elastic constant C₁₃": 3.3, "elastic constant C₃₃": 17, "elastic constant C₄₄": 5.2, "elastic constant C₆₆": 1.0}}], "hybrid functionals": [{"method": "B3LYP", "program": "our DFT code", "structure_from": "B3LYP", "calculation": "small strains in a hybrid", "notes": ["Our DFT code strained the relaxed crystal in B3LYP. Its stresses are corrected for a coarse k-mesh by runs of r²SCAN.", "With unscreened exchange a metal's shear constants may be further off."], "caution": "Some of these results are doubtful; see the notes after them.", "values": {"bulk modulus": 143, "isotropic shear modulus": 95.7, "isotropic Young's modulus": 235, "elastic constant C₁₁": 284, "elastic constant C₁₂": 118, "elastic constant C₁₃": 53.3, "elastic constant C₃₃": 278, "elastic constant C₄₄": 96.6, "elastic constant C₆₆": 83.2}, "minus_measured": {"bulk modulus": 3, "isotropic shear modulus": -0.3, "isotropic Young's modulus": 1, "elastic constant C₁₁": -1, "elastic constant C₁₂": 12, "elastic constant C₁₃": -0.1, "elastic constant C₃₃": 10, "elastic constant C₄₄": 3.6, "elastic constant C₆₆": -6.1}, "vCPU_hours": 9.1, "longest_run": "Our DFT code, B3LYP relaxation in a fixed cell for the elastic constants (16 atoms, 45 k-points, 5 steps): 8.7 min on 16 vCPUs (AMD EPYC)", "notes_on_the_results": {"notes": ["With 80 k-points on the coarse mesh in place of 45, the bulk and shear moduli are 143 and 97.3 GPa, and single strains' stiffnesses move by up to 5%."]}}, {"method": "HSE06", "program": "our DFT code", "structure_from": "HSE06", "calculation": "small strains in HSE06", "notes": ["Our DFT code strained the relaxed crystal in HSE06. Its stresses are corrected for a coarse k-mesh by runs of r²SCAN."], "values": {"bulk modulus": 157, "isotropic shear modulus": 111, "isotropic Young's modulus": 269, "elastic constant C₁₁": 320, "elastic constant C₁₂": 122, "elastic constant C₁₃": 56.0, "elastic constant C₃₃": 314, "elastic constant C₄₄": 110, "elastic constant C₆₆": 99.0}, "minus_measured": {"bulk modulus": 17, "isotropic shear modulus": 15, "isotropic Young's modulus": 35, "elastic constant C₁₁": 35, "elastic constant C₁₂": 16, "elastic constant C₁₃": 2.6, "elastic constant C₃₃": 46, "elastic constant C₄₄": 17, "elastic constant C₆₆": 9.7}, "vCPU_hours": 7.1, "longest_run": "Our DFT code, HSE06 relaxation in a fixed cell for the elastic constants (16 atoms, 45 k-points, 6 steps): 5.4 min on 16 vCPUs (AMD EPYC)", "notes_on_the_results": {"notes": ["With 80 k-points on the coarse mesh in place of 45, the bulk and shear moduli are 157 and 111 GPa, and single strains' stiffnesses move by up to 1%."]}}, {"method": "HSE06+D3", "program": "our DFT code", "structure_from": "HSE06+D3", "calculation": "small strains in HSE06", "notes": ["Our DFT code strained the relaxed crystal in HSE06+D3. Its stresses are corrected for a coarse k-mesh by runs of r²SCAN+rVV10."], "values": {"bulk modulus": 175, "isotropic shear modulus": 125, "isotropic Young's modulus": 304, "elastic constant C₁₁": 359, "elastic constant C₁₂": 136, "elastic constant C₁₃": 60.3, "elastic constant C₃₃": 353, "elastic constant C₄₄": 125, "elastic constant C₆₆": 112}, "minus_measured": {"bulk modulus": 35, "isotropic shear modulus": 29, "isotropic Young's modulus": 70, "elastic constant C₁₁": 74, "elastic constant C₁₂": 30, "elastic constant C₁₃": 6.9, "elastic constant C₃₃": 85, "elastic constant C₄₄": 32, "elastic constant C₆₆": 23}, "vCPU_hours": 9.6, "longest_run": "Our DFT code, HSE06+D3 relaxation in a fixed cell for the elastic constants (16 atoms, 45 k-points, 6 steps): 8.8 min on 16 vCPUs (Intel Xeon)", "notes_on_the_results": {"notes": ["With 80 k-points on the coarse mesh in place of 45, the bulk and shear moduli are 175 and 126 GPa, and single strains' stiffnesses move by up to 1%."]}}, {"method": "HSEsol", "program": "our DFT code", "structure_from": "HSEsol", "calculation": "small strains in a hybrid", "notes": ["Our DFT code strained the relaxed crystal in HSEsol. Its stresses are corrected for a coarse k-mesh by runs of r²SCAN."], "caution": "Some of these results are doubtful; see the notes after them.", "values": {"bulk modulus": 165, "isotropic shear modulus": 115, "isotropic Young's modulus": 280, "elastic constant C₁₁": 334, "elastic constant C₁₂": 128, "elastic constant C₁₃": 59.2, "elastic constant C₃₃": 327, "elastic constant C₄₄": 114, "elastic constant C₆₆": 103}, "minus_measured": {"bulk modulus": 25, "isotropic shear modulus": 19, "isotropic Young's modulus": 46, "elastic constant C₁₁": 49, "elastic constant C₁₂": 22, "elastic constant C₁₃": 5.8, "elastic constant C₃₃": 59, "elastic constant C₄₄": 21, "elastic constant C₆₆": 14}, "vCPU_hours": 6.6, "longest_run": "Our DFT code, HSEsol relaxation in a fixed cell for the elastic constants (16 atoms, 45 k-points, 6 steps): 3.2 min on 16 vCPUs (AMD EPYC)", "notes_on_the_results": {"notes": ["With 80 k-points on the coarse mesh in place of 45, the bulk and shear moduli are 165 and 115 GPa, and single strains' stiffnesses move by up to 1%."]}}, {"method": "PBE0", "program": "our DFT code", "structure_from": "PBE0", "calculation": "small strains in a hybrid", "notes": ["Our DFT code strained the relaxed crystal in PBE0. Its stresses are corrected for a coarse k-mesh by runs of r²SCAN.", "With unscreened exchange a metal's shear constants may be further off."], "caution": "Some of these results are doubtful; see the notes after them.", "values": {"bulk modulus": 159, "isotropic shear modulus": 111, "isotropic Young's modulus": 270, "elastic constant C₁₁": 319, "elastic constant C₁₂": 129, "elastic constant C₁₃": 56.0, "elastic constant C₃₃": 320, "elastic constant C₄₄": 114, "elastic constant C₆₆": 95.1}, "minus_measured": {"bulk modulus": 19, "isotropic shear modulus": 15, "isotropic Young's modulus": 36, "elastic constant C₁₁": 34, "elastic constant C₁₂": 23, "elastic constant C₁₃": 2.6, "elastic constant C₃₃": 52, "elastic constant C₄₄": 21, "elastic constant C₆₆": 5.8}, "vCPU_hours": 10, "longest_run": "Our DFT code, PBE0 relaxation in a fixed cell for the elastic constants (16 atoms, 45 k-points, 5 steps): 8.2 min on 16 vCPUs (Intel Xeon)", "notes_on_the_results": {"notes": ["With 80 k-points on the coarse mesh in place of 45, the bulk and shear moduli are 159 and 114 GPa, and single strains' stiffnesses move by up to 6%."]}}, {"method": "r²SCANh", "program": "our DFT code", "structure_from": "r²SCANh", "calculation": "small strains in a hybrid", "notes": ["Our DFT code strained the relaxed crystal in r²SCANh. Its stresses are corrected for a coarse k-mesh by runs of r²SCAN.", "With unscreened exchange a metal's shear constants may be further off."], "caution": "Some of these results are doubtful; see the notes after them.", "values": {"bulk modulus": 155, "isotropic shear modulus": 109, "isotropic Young's modulus": 266, "elastic constant C₁₁": 316, "elastic constant C₁₂": 122, "elastic constant C₁₃": 54.8, "elastic constant C₃₃": 306, "elastic constant C₄₄": 110, "elastic constant C₆₆": 97.1}, "minus_measured": {"bulk modulus": 15, "isotropic shear modulus": 13, "isotropic Young's modulus": 32, "elastic constant C₁₁": 31, "elastic constant C₁₂": 16, "elastic constant C₁₃": 1.4, "elastic constant C₃₃": 38, "elastic constant C₄₄": 17, "elastic constant C₆₆": 7.8}, "vCPU_hours": 8.5, "longest_run": "Our DFT code, r²SCANh relaxation in a fixed cell for the elastic constants (16 atoms, 45 k-points, 4 steps): 7.0 min on 16 vCPUs (AMD EPYC)", "notes_on_the_results": {"notes": ["With 80 k-points on the coarse mesh in place of 45, the bulk and shear moduli are 155 and 110 GPa, and single strains' stiffnesses move by up to 1%."]}}]}, "without_a_value": [{"methods": ["small strains in a hybrid, on r²SCAN0 in our DFT code"], "why": "It gave no result. The electrons did not reach self-consistency."}], "notes_on_the_results": {"notes_on_several_methods": [{"methods": ["B3LYP", "HSEsol", "PBE0", "r²SCANh"], "note": "r²SCAN has next to no gap there, so that correction is rough."}]}}